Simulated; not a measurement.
{"formula": "Bi2S3", "space_group": "Pnma", "property": "formation and cohesive energy", "units": {"formation energy": "eV per atom", "cohesive energy": "eV per atom"}, "notes": ["A measured enthalpy of formation is usually for about 298 K, and from the elements in their standard states. It includes zero-point motion and the heat that the compound and its elements take up from 0 K, which a calculated formation energy leaves out.", "The measured volume is a single paper's, mostly at room temperature, and other papers' can differ from it by 1 or 2%.", "The starting structure is a measured one from the Crystallography Open Database, with 20 atoms in the primitive cell.", "A method without structure_from relaxed the crystal itself. Its time sums all of its runs on this crystal, with any search of magnetic orders. A method with structure_from starts from that ground state, whose runs its time leaves out, and so does one with relaxed_again_from, which then relaxes the crystal by its own method. Runs on elements and free atoms, which many crystals share, are mostly left out too. Machines differ, so like runs' times can differ severalfold. K-points are counted before symmetry."], "measured": [{"quantity": "enthalpy of formation", "value": -0.297, "conditions": "taken here to be of the form with space group Pnma", "source": "quoted by OpenStax's textbook Chemistry"}, {"quantity": "cohesive energy", "value": 2.88, "conditions": "as an enthalpy, which we made from the first enthalpy of formation above and the elements' measured enthalpies of atomisation at 298 K", "source": "for the elements, Li, A Compendium of Geochemistry, 2000, Table I-2, mostly from the NBS tables of 1982; Cox et al., CODATA Key Values for Thermodynamics, 1989", "remark": "Vibrations, and the free atoms' spin–orbit coupling, usually put such a value below the cohesive energy that is calculated without them, most of all with light or with heavy elements."}], "calculated": {"learned potentials": [{"method": "MACE-MPA-0 (a learned potential that was trained on PBE), at its own relaxed structure and not DFT's", "program": "UPET 0.3.1; MACE 0.3.16; ASE 3.30", "values": {"formation energy": -0.354}, "minus_measured": {"formation energy": -0.057}, "vCPU_hours": 0.52, "longest_run": "The learned potentials MACE-MPA-0, PET-MAD, PET-OMat and PET-OMATPES, relaxation in each (32 atoms): 1.9 min on 4 vCPUs (AMD EPYC)", "time_is_shared_with": ["PET-MAD", "PET-OMATPES", "PET-OMat"]}, {"method": "PET-MAD (a learned potential that was trained on r²SCAN), at its own relaxed structure and not DFT's", "program": "UPET 0.3.1; MACE 0.3.16; ASE 3.30", "values": {"formation energy": -0.429}, "minus_measured": {"formation energy": -0.132}, "vCPU_hours": 0.52, "longest_run": "The learned potentials MACE-MPA-0, PET-MAD, PET-OMat and PET-OMATPES, relaxation in each (32 atoms): 1.9 min on 4 vCPUs (AMD EPYC)", "time_is_shared_with": ["PET-OMATPES", "PET-OMat", "MACE-MPA-0"]}, {"method": "PET-OMat (a learned potential that was trained on PBE), at its own relaxed structure and not DFT's", "program": "UPET 0.3.1; MACE 0.3.16; ASE 3.30", "values": {"formation energy": -0.329}, "minus_measured": {"formation energy": -0.032}, "vCPU_hours": 0.52, "longest_run": "The learned potentials MACE-MPA-0, PET-MAD, PET-OMat and PET-OMATPES, relaxation in each (32 atoms): 1.9 min on 4 vCPUs (AMD EPYC)", "time_is_shared_with": ["PET-MAD", "PET-OMATPES", "MACE-MPA-0"]}, {"method": "PET-OMATPES (a learned potential that was trained on r²SCAN), at its own relaxed structure and not DFT's", "program": "UPET 0.3.1; MACE 0.3.16; ASE 3.30", "values": {"formation energy": -0.423}, "minus_measured": {"formation energy": -0.126}, "vCPU_hours": 0.52, "longest_run": "The learned potentials MACE-MPA-0, PET-MAD, PET-OMat and PET-OMATPES, relaxation in each (32 atoms): 1.9 min on 4 vCPUs (AMD EPYC)", "time_is_shared_with": ["PET-MAD", "PET-OMat", "MACE-MPA-0"]}], "the local density approximation": [{"method": "LDA", "program": "our DFT code", "notes": ["Its PAW files were made for PBE, and in tests two programs' LDA formation energies typically differed by 0.01 eV per atom, and by 0.02 in oxides."], "values": {"formation energy": -0.408}, "minus_measured": {"formation energy": -0.111}, "volume_above_measured_percent": -7.3, "vCPU_hours": 0.39, "longest_run": "Our DFT code, LDA relaxation (20 atoms, 20 k-points, 10 steps): 65 s on 4 vCPUs (Intel Xeon)"}], "GGAs": [{"method": "BLYP", "program": "our DFT code", "caution": "Some of these results are doubtful; see the notes after them.", "values": {"formation energy": -0.333}, "minus_measured": {"formation energy": -0.036}, "volume_above_measured_percent": 29.2, "vCPU_hours": 0.76, "longest_run": "Our DFT code, BLYP relaxation (20 atoms, 20 k-points, 21 steps): 4.2 min on 4 vCPUs (Intel Xeon)", "notes_on_the_results": {"notes": ["Its relaxation moved far from the starting structure, so its bonding may differ from the real crystal's.", "Its layers, chains or molecules are all but unbound in this functional, so its volume probably depends on where the relaxation stopped."]}}, {"method": "PBE", "program": "VASP 6.6.1", "values": {"formation energy": -0.352}, "minus_measured": {"formation energy": -0.055}, "volume_above_measured_percent": 5.3}, {"method": "PBE", "program": "our DFT code", "values": {"formation energy": -0.362}, "minus_measured": {"formation energy": -0.065}, "volume_above_measured_percent": 5.1, "vCPU_hours": 0.37, "longest_run": "Our DFT code, PBE relaxation (20 atoms, 20 k-points, 10 steps): 59 s on 4 vCPUs (AMD EPYC)"}, {"method": "PBEsol", "program": "our DFT code", "values": {"formation energy": -0.398}, "minus_measured": {"formation energy": -0.101}, "volume_above_measured_percent": -4.3, "vCPU_hours": 0.68, "longest_run": "Our DFT code, PBEsol relaxation (20 atoms, 20 k-points, 11 steps): 3.2 min on 4 vCPUs (Intel Xeon)"}, {"method": "PBEsol", "program": "VASP 6.6.1", "values": {"formation energy": -0.387}, "minus_measured": {"formation energy": -0.09}, "volume_above_measured_percent": -4.1}, {"method": "revPBE", "program": "our DFT code", "caution": "Some of these results are doubtful; see the notes after them.", "values": {"formation energy": -0.315}, "minus_measured": {"formation energy": -0.018}, "volume_above_measured_percent": 40.1, "vCPU_hours": 0.78, "longest_run": "Our DFT code, revPBE relaxation, unconverged (20 atoms, 20 k-points, 30 steps): 5.1 min on 4 vCPUs (Intel Xeon)", "notes_on_the_results": {"notes": ["Its relaxation moved far from the starting structure, so its bonding may differ from the real crystal's.", "Its layers, chains or molecules are all but unbound in this functional, so its volume probably depends on where the relaxation stopped."]}}, {"method": "RPBE", "program": "our DFT code", "caution": "Some of these results are doubtful; see the notes after them.", "values": {"formation energy": -0.318}, "minus_measured": {"formation energy": -0.021}, "volume_above_measured_percent": 38.8, "vCPU_hours": 0.67, "longest_run": "Our DFT code, RPBE relaxation (20 atoms, 20 k-points, 29 steps): 6.1 min on 4 vCPUs (Intel Xeon)", "notes_on_the_results": {"notes": ["Its relaxation moved far from the starting structure, so its bonding may differ from the real crystal's.", "Its layers, chains or molecules are all but unbound in this functional, so its volume probably depends on where the relaxation stopped."]}}], "GGAs with dispersion forces": [{"method": "BEEF-vdW", "program": "VASP 6.6.1", "values": {"formation energy": -0.383}, "minus_measured": {"formation energy": -0.086}, "volume_above_measured_percent": 7.9}, {"method": "optB86b-vdW", "program": "VASP 6.6.1", "values": {"formation energy": -0.427}, "minus_measured": {"formation energy": -0.13}, "volume_above_measured_percent": -1.7}, {"method": "optB88-vdW", "program": "VASP 6.6.1", "values": {"formation energy": -0.435}, "minus_measured": {"formation energy": -0.138}, "volume_above_measured_percent": 1.0}, {"method": "PBE+D3", "program": "our DFT code", "values": {"formation energy": -0.441}, "minus_measured": {"formation energy": -0.144}, "volume_above_measured_percent": -4.2, "vCPU_hours": 0.54, "longest_run": "Our DFT code, PBE+D3 relaxation (20 atoms, 20 k-points, 10 steps): 1.7 min on 4 vCPUs (Intel Xeon)"}, {"method": "rev-vdW-DF2", "program": "VASP 6.6.1", "values": {"formation energy": -0.422}, "minus_measured": {"formation energy": -0.125}, "volume_above_measured_percent": -1.2}, {"method": "revPBE+D3", "program": "our DFT code", "values": {"formation energy": -0.487}, "minus_measured": {"formation energy": -0.19}, "volume_above_measured_percent": -6.7, "vCPU_hours": 0.35, "longest_run": "Our DFT code, revPBE+D3 relaxation (20 atoms, 20 k-points, 11 steps): 1.8 min on 4 vCPUs (Intel Xeon)"}, {"method": "rVV10", "program": "VASP 6.6.1", "values": {"formation energy": -0.42}, "minus_measured": {"formation energy": -0.123}, "volume_above_measured_percent": 2.7}, {"method": "vdW-DF-cx", "program": "VASP 6.6.1", "values": {"formation energy": -0.426}, "minus_measured": {"formation energy": -0.129}, "volume_above_measured_percent": -4.0}, {"method": "vdW-DF2", "program": "VASP 6.6.1", "values": {"formation energy": -0.419}, "minus_measured": {"formation energy": -0.122}, "volume_above_measured_percent": 14.2}, {"method": "vdW-DF3-opt2", "program": "VASP 6.6.1", "values": {"formation energy": -0.426}, "minus_measured": {"formation energy": -0.129}, "volume_above_measured_percent": -2.0}, {"method": "BEEF-vdW, with its ensemble's spread", "program": "VASP 6.6.1", "relaxed_again_from": "r²SCAN+rVV10", "uncertainty_of_the_calculation": {"formation energy": 0.09}, "values": {"formation energy": -0.383}, "minus_measured": {"formation energy": -0.086}}], "meta-GGAs": [{"method": "LAK", "program": "VASP 6.6.1", "values": {"formation energy": -0.397}, "minus_measured": {"formation energy": -0.1}, "volume_above_measured_percent": 10.6}, {"method": "MS2", "program": "VASP 6.6.1", "values": {"formation energy": -0.387}, "minus_measured": {"formation energy": -0.09}, "volume_above_measured_percent": -0.6}, {"method": "OFR2", "program": "VASP 6.6.1", "notes": ["In our tests this functional took one or more elements, which it isn't run on, to energies that seem too low by over 0.1 eV per atom. A compound could do the same."], "values": {"formation energy": -0.415}, "minus_measured": {"formation energy": -0.118}, "volume_above_measured_percent": -2.1}, {"method": "revTPSS", "program": "VASP 6.6.1", "notes": ["In our tests this functional took one or more elements, which it isn't run on, to energies that seem too low by over 0.1 eV per atom. A compound could do the same."], "values": {"formation energy": -0.412}, "minus_measured": {"formation energy": -0.115}, "volume_above_measured_percent": -1.3}, {"method": "r²SCAN", "program": "our DFT code", "values": {"formation energy": -0.427, "cohesive energy": 3.11}, "minus_measured": {"formation energy": -0.13, "cohesive energy": 0.23}, "volume_above_measured_percent": 2.8, "vCPU_hours": 0.71, "longest_run": "Our DFT code, r²SCAN single point (20 atoms, 20 k-points, spin-polarised): 64 s on 4 vCPUs (Intel Xeon)"}, {"method": "r²SCAN", "program": "VASP 6.6.1", "values": {"formation energy": -0.428, "cohesive energy": 3.09}, "minus_measured": {"formation energy": -0.131, "cohesive energy": 0.21}, "volume_above_measured_percent": 2.8}, {"method": "r²SCAN", "program": "ABINIT 10.8.3", "values": {"formation energy": -0.432}, "minus_measured": {"formation energy": -0.135}, "volume_above_measured_percent": 2.8}, {"method": "r²SCAN+D3", "program": "our DFT code", "values": {"formation energy": -0.455}, "minus_measured": {"formation energy": -0.158}, "volume_above_measured_percent": -1.2, "vCPU_hours": 0.67, "longest_run": "Our DFT code, r²SCAN+D3 single point (20 atoms, 20 k-points, spin-polarised): 2.0 min on 4 vCPUs (Intel Xeon)"}, {"method": "r²SCAN+D4", "program": "our DFT code", "values": {"formation energy": -0.452}, "minus_measured": {"formation energy": -0.155}, "volume_above_measured_percent": -0.2, "vCPU_hours": 0.51, "longest_run": "Our DFT code, r²SCAN+D4 relaxation (20 atoms, 20 k-points, 11 steps): 49 s on 16 vCPUs (Intel Xeon)"}, {"method": "r²SCAN+rVV10", "program": "our DFT code", "values": {"formation energy": -0.454, "cohesive energy": 3.32}, "minus_measured": {"formation energy": -0.157, "cohesive energy": 0.44}, "volume_above_measured_percent": -1.0, "vCPU_hours": 1.7, "longest_run": "Our DFT code, r²SCAN+rVV10 relaxation (20 atoms, 20 k-points, 11 steps): 3.3 min on 16 vCPUs (Intel Xeon)"}, {"method": "r²SCAN-L", "program": "VASP 6.6.1", "notes": ["In our tests this functional took one or more elements, which it isn't run on, to energies that seem too low by over 0.1 eV per atom. A compound could do the same."], "values": {"formation energy": -0.459}, "minus_measured": {"formation energy": -0.162}, "volume_above_measured_percent": 2.7}, {"method": "SCAN", "program": "VASP 6.6.1", "values": {"formation energy": -0.314}, "minus_measured": {"formation energy": -0.017}, "volume_above_measured_percent": 1.4}, {"method": "r²SCAN+rVV10, corrected for spin–orbit coupling", "program": "our DFT code", "structure_from": "r²SCAN+rVV10", "spin_orbit_shift_from": {"formation energy": "r²SCAN+rVV10+SOC in our DFT code"}, "values": {"formation energy": -0.33}, "minus_measured": {"formation energy": -0.033}, "vCPU_hours": 4.8, "longest_run": "Our DFT code, r²SCAN+rVV10+SOC single point with band energies (20 atoms, 12 k-points, with a search for the band edges over many further k-points): 14 min on 16 vCPUs (AMD EPYC)"}, {"method": "r²SCAN, corrected for spin–orbit coupling", "program": "our DFT code", "structure_from": "r²SCAN", "spin_orbit_shift_from": {"formation energy": "r²SCAN+SOC in our DFT code"}, "values": {"formation energy": -0.302}, "minus_measured": {"formation energy": -0.005}, "vCPU_hours": 6.3, "longest_run": "Our DFT code, r²SCAN+SOC single point with band energies (20 atoms, 12 k-points, with a search for the band edges over many further k-points): 20 min on 16 vCPUs (Intel Xeon)"}], "hybrid functionals": [{"method": "B3LYP", "program": "our DFT code", "values": {"formation energy": -0.34}, "minus_measured": {"formation energy": -0.043}, "volume_above_measured_percent": 17.3, "vCPU_hours": 11, "longest_run": "Our DFT code, B3LYP relaxation (20 atoms, 12 k-points, 9 steps): 16 min on 16 vCPUs (Intel Xeon)"}, {"method": "HSE06", "program": "our DFT code", "values": {"formation energy": -0.358}, "minus_measured": {"formation energy": -0.061}, "volume_above_measured_percent": 2.9, "vCPU_hours": 13, "longest_run": "Our DFT code, HSE06 relaxation (20 atoms, 12 k-points, 8 steps): 37 min on 16 vCPUs (Intel Xeon)"}, {"method": "HSE06", "program": "VASP 6.6.1", "values": {"formation energy": -0.346}, "minus_measured": {"formation energy": -0.049}, "volume_above_measured_percent": 3.8}, {"method": "HSE06+D3", "program": "our DFT code", "values": {"formation energy": -0.434}, "minus_measured": {"formation energy": -0.137}, "volume_above_measured_percent": -6.8, "vCPU_hours": 12, "longest_run": "Our DFT code, HSE06+D3 relaxation (20 atoms, 12 k-points, 9 steps): 28 min on 16 vCPUs (Intel Xeon)"}, {"method": "HSEsol", "program": "our DFT code", "values": {"formation energy": -0.382}, "minus_measured": {"formation energy": -0.085}, "volume_above_measured_percent": -2.9, "vCPU_hours": 9.3, "longest_run": "Our DFT code, HSEsol relaxation (20 atoms, 12 k-points, 8 steps): 23 min on 16 vCPUs (Intel Xeon)"}, {"method": "PBE0", "program": "our DFT code", "values": {"formation energy": -0.365}, "minus_measured": {"formation energy": -0.068}, "volume_above_measured_percent": 2.9, "vCPU_hours": 8.8, "longest_run": "Our DFT code, PBE0 relaxation (20 atoms, 12 k-points, 8 steps): 24 min on 16 vCPUs (Intel Xeon)"}, {"method": "r²SCAN0", "program": "our DFT code", "values": {"formation energy": -0.391}, "minus_measured": {"formation energy": -0.094}, "volume_above_measured_percent": 2.5, "vCPU_hours": 7.9, "longest_run": "Our DFT code, r²SCAN0 relaxation (20 atoms, 12 k-points, 9 steps): 16 min on 16 vCPUs (Intel Xeon)"}, {"method": "r²SCANh", "program": "our DFT code", "values": {"formation energy": -0.413}, "minus_measured": {"formation energy": -0.116}, "volume_above_measured_percent": 2.3, "vCPU_hours": 8.6, "longest_run": "Our DFT code, r²SCANh relaxation (20 atoms, 12 k-points, 6 steps): 17 min on 16 vCPUs (Intel Xeon)"}, {"method": "HSE06, corrected for spin–orbit coupling", "program": "our DFT code", "structure_from": "HSE06", "spin_orbit_shift_from": {"formation energy": "r²SCAN+SOC in our DFT code"}, "values": {"formation energy": -0.233}, "minus_measured": {"formation energy": 0.064}, "vCPU_hours": 9.6, "longest_run": "Our DFT code, r²SCAN+SOC single point with band energies (20 atoms, 12 k-points, with a search for the band edges over many further k-points): 28 min on 16 vCPUs (Intel Xeon)"}], "the RPA": [{"method": "RPA", "program": "VASP 6.6.1", "structure_from": "r²SCAN+rVV10", "uncertainty_of_the_calculation": {"formation energy": 0.03, "cohesive energy": 0.06}, "notes": ["The RPA's orbitals, r²SCAN's and not PBEsol's, were chosen here partly because they matched measured energies and volumes slightly better, in tests that may have included this crystal."], "values": {"formation energy": -0.43, "cohesive energy": 3.08}, "minus_measured": {"formation energy": -0.13, "cohesive energy": 0.2}}], "quantum Monte Carlo and coupled clusters": [{"method": "diffusion Monte Carlo", "program": "QMCPACK 4.4.0; Quantum ESPRESSO 7.5", "structure_from": "r²SCAN+rVV10", "uncertainty_of_the_calculation": {"cohesive energy": 0.07}, "notes": ["In our tests, compounds of Ga, Ge, In, Sn, Pb and Bi, whose pseudopotentials have the outer d shell in the core, were bound from 0.5 eV too strongly to 1.2 too weakly for each such atom, so the cohesive energy of Bi₂S₃ may be off by up to 0.48 eV per atom, beyond its error.", "Spin–orbit coupling, which is left out, lowers the free atoms by about 0.38 eV per atom, by measured or calculated levels, so the cohesive energy of Bi₂S₃ is too high by up to about that much, here and in a functional alike."], "values": {"cohesive energy": 3.06}, "minus_measured": {"cohesive energy": 0.18}}]}, "without_a_value": [{"methods": ["AM05 in VASP"], "why": "It ran, and gave no value of this that we count. Its report says: Elemental S couldn't be calculated in AM05, so there is no formation energy."}, {"methods": ["AFQMC on cohesion"], "why": "Our set-up doesn't run it: Its cell has over 96 electrons to be walked, which is too many for the memory that a run is given here, in the larger basis that a cohesive energy needs."}]}